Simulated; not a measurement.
{"formula": "NbC", "space_group": "Fm-3m", "property": "cell", "units": {"volume": "Å³ per atom", "a": "Å"}, "notes": ["The measured volume is a single paper's, mostly at room temperature, and other papers' can differ from it by 1 or 2%.", "A calculated cell leaves out zero-point and thermal expansion, unless its method names them.", "The starting structure is a measured one from the Crystallography Open Database, with 2 atoms in the primitive cell.", "A method without structure_from relaxed the crystal itself. Its time sums all of its runs on this crystal, with any search of magnetic orders. A method with structure_from starts from that ground state, whose runs its time leaves out, and so does one with relaxed_again_from, which then relaxes the crystal by its own method. Runs on elements and free atoms, which many crystals share, are mostly left out too. Machines differ, so like runs' times can differ severalfold. K-points are counted before symmetry."], "measured": [{"quantity": "volume", "value": 11.16, "conditions": "at an unlisted temperature", "source": "Wyckoff, Crystal Structures, volume 1, 1963; COD 9008682"}, {"quantity": "a", "value": 4.469, "conditions": "at an unlisted temperature", "source": "Wyckoff, Crystal Structures, volume 1, 1963; COD 9008682"}], "calculated": {"learned potentials": [{"method": "MACE-MPA-0 (a learned potential that was trained on PBE), at its own relaxed structure and not DFT's", "program": "UPET 0.3.1; MACE 0.3.16; ASE 3.30", "calculation": "a look by learned potentials", "values": {"volume": 11.41}, "minus_measured": {"volume": 0.25}, "vCPU_hours": 0.2, "longest_run": "The learned potentials MACE-MPA-0, PET-MAD, PET-OMat and PET-OMATPES, relaxation in each (33 atoms): 38 s on 4 vCPUs (AMD EPYC)", "time_is_shared_with": ["PET-MAD", "PET-OMATPES", "PET-OMat"]}, {"method": "PET-MAD (a learned potential that was trained on r²SCAN), at its own relaxed structure and not DFT's", "program": "UPET 0.3.1; MACE 0.3.16; ASE 3.30", "calculation": "a look by learned potentials", "values": {"volume": 11.39}, "minus_measured": {"volume": 0.23}, "vCPU_hours": 0.2, "longest_run": "The learned potentials MACE-MPA-0, PET-MAD, PET-OMat and PET-OMATPES, relaxation in each (33 atoms): 38 s on 4 vCPUs (AMD EPYC)", "time_is_shared_with": ["PET-OMATPES", "PET-OMat", "MACE-MPA-0"]}, {"method": "PET-OMat (a learned potential that was trained on PBE), at its own relaxed structure and not DFT's", "program": "UPET 0.3.1; MACE 0.3.16; ASE 3.30", "calculation": "a look by learned potentials", "values": {"volume": 11.43}, "minus_measured": {"volume": 0.27}, "vCPU_hours": 0.2, "longest_run": "The learned potentials MACE-MPA-0, PET-MAD, PET-OMat and PET-OMATPES, relaxation in each (33 atoms): 38 s on 4 vCPUs (AMD EPYC)", "time_is_shared_with": ["PET-MAD", "PET-OMATPES", "MACE-MPA-0"]}, {"method": "PET-OMATPES (a learned potential that was trained on r²SCAN), at its own relaxed structure and not DFT's", "program": "UPET 0.3.1; MACE 0.3.16; ASE 3.30", "calculation": "a look by learned potentials", "values": {"volume": 11.43}, "minus_measured": {"volume": 0.27}, "vCPU_hours": 0.2, "longest_run": "The learned potentials MACE-MPA-0, PET-MAD, PET-OMat and PET-OMATPES, relaxation in each (33 atoms): 38 s on 4 vCPUs (AMD EPYC)", "time_is_shared_with": ["PET-MAD", "PET-OMat", "MACE-MPA-0"]}], "the local density approximation": [{"method": "LDA", "program": "our DFT code", "values": {"volume": 10.84, "a": 4.427}, "minus_measured": {"volume": -0.32, "a": -0.042}, "volume_above_measured_percent": -2.8, "vCPU_hours": 0.046, "longest_run": "Our DFT code, LDA relaxation (2 atoms, 16×16×16 k-mesh, 4 steps): 11 s on 4 vCPUs (Intel Xeon)"}], "GGAs": [{"method": "AM05", "program": "VASP 6.6.1", "values": {"volume": 10.96, "a": 4.443}, "minus_measured": {"volume": -0.2, "a": -0.026}, "volume_above_measured_percent": -1.7}, {"method": "BLYP", "program": "our DFT code", "values": {"volume": 11.69, "a": 4.539}, "minus_measured": {"volume": 0.53, "a": 0.07}, "volume_above_measured_percent": 4.7, "vCPU_hours": 0.034, "longest_run": "Our DFT code, BLYP relaxation (2 atoms, 16×16×16 k-mesh, 5 steps): 13 s on 4 vCPUs (Intel Xeon)"}, {"method": "PBE", "program": "VASP 6.6.1", "values": {"volume": 11.28, "a": 4.485}, "minus_measured": {"volume": 0.12, "a": 0.016}, "volume_above_measured_percent": 1.1}, {"method": "PBE", "program": "our DFT code", "values": {"volume": 11.28, "a": 4.485}, "minus_measured": {"volume": 0.12, "a": 0.016}, "volume_above_measured_percent": 1.1, "vCPU_hours": 0.041, "longest_run": "Our DFT code, PBE relaxation (2 atoms, 21×21×21 k-mesh, 4 steps): 12 s on 4 vCPUs (Intel Xeon)"}, {"method": "PBEsol", "program": "our DFT code", "values": {"volume": 11.01, "a": 4.45}, "minus_measured": {"volume": -0.15, "a": -0.019}, "volume_above_measured_percent": -1.3, "vCPU_hours": 0.042, "longest_run": "Our DFT code, PBEsol relaxation (2 atoms, 21×21×21 k-mesh, 4 steps): 11 s on 4 vCPUs (Intel Xeon)"}, {"method": "PBEsol", "program": "VASP 6.6.1", "values": {"volume": 11.02, "a": 4.45}, "minus_measured": {"volume": -0.14, "a": -0.019}, "volume_above_measured_percent": -1.2}, {"method": "revPBE", "program": "our DFT code", "values": {"volume": 11.38, "a": 4.499}, "minus_measured": {"volume": 0.22, "a": 0.03}, "volume_above_measured_percent": 2.0, "vCPU_hours": 0.032, "longest_run": "Our DFT code, revPBE relaxation (2 atoms, 16×16×16 k-mesh, 4 steps): 8 s on 4 vCPUs (Intel Xeon)"}, {"method": "RPBE", "program": "our DFT code", "values": {"volume": 11.42, "a": 4.504}, "minus_measured": {"volume": 0.26, "a": 0.035}, "volume_above_measured_percent": 2.4, "vCPU_hours": 0.036, "longest_run": "Our DFT code, RPBE relaxation (2 atoms, 16×16×16 k-mesh, 4 steps): 11 s on 4 vCPUs (Intel Xeon)"}], "GGAs with dispersion forces": [{"method": "BEEF-vdW", "program": "VASP 6.6.1", "values": {"volume": 11.29, "a": 4.487}, "minus_measured": {"volume": 0.13, "a": 0.018}, "volume_above_measured_percent": 1.2}, {"method": "optB86b-vdW", "program": "VASP 6.6.1", "values": {"volume": 11.19, "a": 4.473}, "minus_measured": {"volume": 0.03, "a": 0.004}, "volume_above_measured_percent": 0.3}, {"method": "optB88-vdW", "program": "VASP 6.6.1", "values": {"volume": 11.33, "a": 4.492}, "minus_measured": {"volume": 0.17, "a": 0.023}, "volume_above_measured_percent": 1.5}, {"method": "PBE+D3", "program": "our DFT code", "values": {"volume": 11.01, "a": 4.45}, "minus_measured": {"volume": -0.15, "a": -0.019}, "volume_above_measured_percent": -1.3, "vCPU_hours": 0.037, "longest_run": "Our DFT code, PBE+D3 relaxation (2 atoms, 16×16×16 k-mesh, 5 steps): 11 s on 4 vCPUs (Intel Xeon)"}, {"method": "rev-vdW-DF2", "program": "VASP 6.6.1", "values": {"volume": 11.19, "a": 4.474}, "minus_measured": {"volume": 0.03, "a": 0.005}, "volume_above_measured_percent": 0.3}, {"method": "revPBE+D3", "program": "our DFT code", "values": {"volume": 10.87, "a": 4.43}, "minus_measured": {"volume": -0.29, "a": -0.039}, "volume_above_measured_percent": -2.6, "vCPU_hours": 0.032, "longest_run": "Our DFT code, revPBE+D3 relaxation (2 atoms, 16×16×16 k-mesh, 5 steps): 9 s on 4 vCPUs (Intel Xeon)"}, {"method": "rVV10", "program": "VASP 6.6.1", "values": {"volume": 11.52, "a": 4.518}, "minus_measured": {"volume": 0.36, "a": 0.049}, "volume_above_measured_percent": 3.3}, {"method": "vdW-DF-cx", "program": "VASP 6.6.1", "values": {"volume": 11.1, "a": 4.461}, "minus_measured": {"volume": -0.06, "a": -0.008}, "volume_above_measured_percent": -0.5}, {"method": "vdW-DF2", "program": "VASP 6.6.1", "values": {"volume": 11.92, "a": 4.569}, "minus_measured": {"volume": 0.76, "a": 0.1}, "volume_above_measured_percent": 6.9}, {"method": "vdW-DF3-opt2", "program": "VASP 6.6.1", "values": {"volume": 11.16, "a": 4.47}, "minus_measured": {"volume": 0.0, "a": 0.001}, "volume_above_measured_percent": 0.1}], "meta-GGAs": [{"method": "LAK", "program": "VASP 6.6.1", "values": {"volume": 11.47, "a": 4.51}, "minus_measured": {"volume": 0.31, "a": 0.041}, "volume_above_measured_percent": 2.8}, {"method": "MS2", "program": "VASP 6.6.1", "values": {"volume": 11.14, "a": 4.467}, "minus_measured": {"volume": -0.02, "a": -0.002}, "volume_above_measured_percent": -0.2}, {"method": "OFR2", "program": "VASP 6.6.1", "values": {"volume": 11.21, "a": 4.476}, "minus_measured": {"volume": 0.05, "a": 0.007}, "volume_above_measured_percent": 0.5}, {"method": "revTPSS", "program": "VASP 6.6.1", "values": {"volume": 11.15, "a": 4.468}, "minus_measured": {"volume": -0.01, "a": -0.001}, "volume_above_measured_percent": -0.1}, {"method": "r²SCAN", "program": "our DFT code", "values": {"volume": 11.25, "a": 4.482}, "minus_measured": {"volume": 0.09, "a": 0.013}, "volume_above_measured_percent": 0.9, "vCPU_hours": 0.029, "longest_run": "Our DFT code, r²SCAN relaxation (2 atoms, 16×16×16 k-mesh, 5 steps): 12 s on 4 vCPUs (Intel Xeon Platinum 8259CL)"}, {"method": "r²SCAN", "program": "VASP 6.6.1", "values": {"volume": 11.26, "a": 4.482}, "minus_measured": {"volume": 0.1, "a": 0.013}, "volume_above_measured_percent": 0.9}, {"method": "r²SCAN", "program": "ABINIT 10.8.3", "values": {"volume": 11.25, "a": 4.481}, "minus_measured": {"volume": 0.09, "a": 0.012}, "volume_above_measured_percent": 0.8}, {"method": "r²SCAN+D3", "program": "our DFT code", "values": {"volume": 11.13, "a": 4.466}, "minus_measured": {"volume": -0.03, "a": -0.003}, "volume_above_measured_percent": -0.2, "vCPU_hours": 0.067, "longest_run": "Our DFT code, r²SCAN+D3 relaxation (2 atoms, 21×21×21 k-mesh, 3 steps): 16 s on 4 vCPUs (Intel Xeon)"}, {"method": "r²SCAN+D4", "program": "our DFT code", "values": {"volume": 11.19, "a": 4.473}, "minus_measured": {"volume": 0.03, "a": 0.004}, "volume_above_measured_percent": 0.3, "vCPU_hours": 0.048, "longest_run": "Our DFT code, r²SCAN+D4 relaxation (2 atoms, 16×16×16 k-mesh, 5 steps): 18 s on 4 vCPUs (Intel Xeon)"}, {"method": "r²SCAN+rVV10", "program": "our DFT code", "values": {"volume": 11.2, "a": 4.475}, "minus_measured": {"volume": 0.04, "a": 0.006}, "volume_above_measured_percent": 0.4, "vCPU_hours": 0.073, "longest_run": "Our DFT code, r²SCAN+rVV10 relaxation (2 atoms, 16×16×16 k-mesh, 5 steps): 23 s on 4 vCPUs (Intel Xeon)"}, {"method": "r²SCAN-L", "program": "VASP 6.6.1", "values": {"volume": 11.28, "a": 4.486}, "minus_measured": {"volume": 0.12, "a": 0.017}, "volume_above_measured_percent": 1.1}, {"method": "SCAN", "program": "VASP 6.6.1", "values": {"volume": 11.2, "a": 4.474}, "minus_measured": {"volume": 0.04, "a": 0.005}, "volume_above_measured_percent": 0.3}], "hybrid functionals": [{"method": "B3LYP", "program": "our DFT code", "values": {"volume": 11.39, "a": 4.499}, "minus_measured": {"volume": 0.23, "a": 0.03}, "volume_above_measured_percent": 2.1, "vCPU_hours": 9.6, "longest_run": "Our DFT code, B3LYP single point (2 atoms, 17×17×17 k-mesh, spin-polarised): 6.5 min on 16 vCPUs (Intel Xeon)"}, {"method": "HSE06", "program": "our DFT code", "values": {"volume": 11.04, "a": 4.453}, "minus_measured": {"volume": -0.12, "a": -0.016}, "volume_above_measured_percent": -1.1, "vCPU_hours": 1.8, "longest_run": "Our DFT code, HSE06 relaxation (2 atoms, 12×12×12 k-mesh, 5 steps): 4.4 min on 16 vCPUs (Intel Xeon)"}, {"method": "HSE06", "program": "VASP 6.6.1", "values": {"volume": 11.03, "a": 4.452}, "minus_measured": {"volume": -0.13, "a": -0.017}, "volume_above_measured_percent": -1.1}, {"method": "HSE06+D3", "program": "our DFT code", "values": {"volume": 10.72, "a": 4.409}, "minus_measured": {"volume": -0.44, "a": -0.06}, "volume_above_measured_percent": -3.9, "vCPU_hours": 1.3, "longest_run": "Our DFT code, HSE06+D3 relaxation (2 atoms, 2,000 k-points, 5 steps): 1.8 min on 16 vCPUs (AMD EPYC)"}, {"method": "HSEsol", "program": "our DFT code", "values": {"volume": 10.88, "a": 4.432}, "minus_measured": {"volume": -0.28, "a": -0.037}, "volume_above_measured_percent": -2.5, "vCPU_hours": 0.67, "longest_run": "Our DFT code, HSEsol relaxation (2 atoms, 12×12×12 k-mesh, 5 steps): 65 s on 16 vCPUs (Intel Xeon)"}, {"method": "PBE0", "program": "our DFT code", "values": {"volume": 11.03, "a": 4.452}, "minus_measured": {"volume": -0.13, "a": -0.017}, "volume_above_measured_percent": -1.1, "vCPU_hours": 0.87, "longest_run": "Our DFT code, PBE0 relaxation (2 atoms, 12×12×12 k-mesh, 5 steps): 77 s on 16 vCPUs (Intel Xeon)"}, {"method": "r²SCAN0", "program": "our DFT code", "values": {"volume": 11.04, "a": 4.454}, "minus_measured": {"volume": -0.12, "a": -0.015}, "volume_above_measured_percent": -1.0, "vCPU_hours": 18, "longest_run": "Our DFT code, r²SCAN0 single point, with its SCF unconverged (2 atoms, 17×17×17 k-mesh, spin-polarised): 18 min on 16 vCPUs (Intel Xeon)"}, {"method": "r²SCANh", "program": "our DFT code", "values": {"volume": 11.17, "a": 4.47}, "minus_measured": {"volume": 0.01, "a": 0.001}, "volume_above_measured_percent": 0.1, "vCPU_hours": 0.98, "longest_run": "Our DFT code, r²SCANh relaxation (2 atoms, 12×12×12 k-mesh, 4 steps): 1.8 min on 16 vCPUs (Intel Xeon)"}]}}